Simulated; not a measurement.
{"formula": "Ba4B11O20F", "space_group": "Cmc2_1", "property": "cell", "units": {"volume": "Å³ per atom", "a": "Å", "b": "Å", "c": "Å"}, "notes": ["The measured volume is a single paper's, mostly at room temperature, and other papers' can differ from it by 1 or 2%.", "A calculated cell leaves out zero-point and thermal expansion, unless its method names them.", "The starting structure is a measured one from the Crystallography Open Database, with 72 atoms in the primitive cell.", "A method without structure_from relaxed the crystal itself. Its time sums all of its runs on this crystal, with any search of magnetic orders. A method with structure_from starts from that ground state, whose runs its time leaves out, and so does one with relaxed_again_from, which then relaxes the crystal by its own method. Runs on elements and free atoms, which many crystals share, are mostly left out too. Machines differ, so like runs' times can differ severalfold. K-points are counted before symmetry."], "measured": [{"quantity": "volume", "value": 12.04, "conditions": "at an unlisted temperature", "source": "Wu et al., Journal of the American Chemical Society, 2013; COD 4119492"}, {"quantity": "a", "value": 18.811, "conditions": "at an unlisted temperature", "source": "Wu et al., Journal of the American Chemical Society, 2013; COD 4119492"}, {"quantity": "b", "value": 10.715, "conditions": "at an unlisted temperature", "source": "Wu et al., Journal of the American Chemical Society, 2013; COD 4119492"}, {"quantity": "c", "value": 8.603, "conditions": "at an unlisted temperature", "source": "Wu et al., Journal of the American Chemical Society, 2013; COD 4119492"}], "calculated": {"the local density approximation": [{"method": "LDA", "program": "our DFT code", "values": {"volume": 11.55, "a": 18.632, "b": 10.506, "c": 8.498}, "minus_measured": {"volume": -0.49, "a": -0.179, "b": -0.209, "c": -0.105}, "volume_above_measured_percent": -4.1, "vCPU_hours": 1.2, "longest_run": "Our DFT code, LDA single point (72 atoms, 48 k-points): 82 s on 16 vCPUs (Intel Xeon)"}], "GGAs": [{"method": "AM05", "program": "VASP 6.6.1", "values": {"volume": 12.3, "a": 18.949, "b": 10.777, "c": 8.675}, "minus_measured": {"volume": 0.26, "a": 0.138, "b": 0.062, "c": 0.072}, "volume_above_measured_percent": 2.2}, {"method": "BLYP", "program": "our DFT code", "values": {"volume": 13.02, "a": 19.244, "b": 11.014, "c": 8.844}, "minus_measured": {"volume": 0.98, "a": 0.433, "b": 0.299, "c": 0.241}, "volume_above_measured_percent": 8.1, "vCPU_hours": 1.0, "longest_run": "Our DFT code, BLYP single point with band energies (72 atoms, 12 k-points, bands at 39 k-points): 48 s on 16 vCPUs (AMD EPYC)"}, {"method": "PBE", "program": "VASP 6.6.1", "values": {"volume": 12.59, "a": 19.067, "b": 10.872, "c": 8.743}, "minus_measured": {"volume": 0.55, "a": 0.256, "b": 0.157, "c": 0.14}, "volume_above_measured_percent": 4.5}, {"method": "PBE", "program": "our DFT code", "values": {"volume": 12.59, "a": 19.071, "b": 10.87, "c": 8.745}, "minus_measured": {"volume": 0.55, "a": 0.26, "b": 0.155, "c": 0.142}, "volume_above_measured_percent": 4.5, "vCPU_hours": 0.99, "longest_run": "Our DFT code, PBE single point with band energies (72 atoms, 16 k-points, bands at 39 k-points): 58 s on 16 vCPUs (Intel Xeon)"}, {"method": "PBEsol", "program": "our DFT code", "values": {"volume": 12.05, "a": 18.858, "b": 10.678, "c": 8.62}, "minus_measured": {"volume": 0.01, "a": 0.047, "b": -0.037, "c": 0.017}, "volume_above_measured_percent": 0.1, "vCPU_hours": 0.93, "longest_run": "Our DFT code, PBEsol single point with band energies (72 atoms, 16 k-points, bands at 40 k-points): 39 s on 16 vCPUs (AMD EPYC)"}, {"method": "PBEsol", "program": "VASP 6.6.1", "values": {"volume": 12.06, "a": 18.862, "b": 10.68, "c": 8.622}, "minus_measured": {"volume": 0.02, "a": 0.051, "b": -0.035, "c": 0.019}, "volume_above_measured_percent": 0.2}, {"method": "revPBE", "program": "our DFT code", "values": {"volume": 13.03, "a": 19.26, "b": 11.025, "c": 8.839}, "minus_measured": {"volume": 0.99, "a": 0.449, "b": 0.31, "c": 0.236}, "volume_above_measured_percent": 8.2, "vCPU_hours": 1.1, "longest_run": "Our DFT code, revPBE single point (72 atoms, 48 k-points): 54 s on 16 vCPUs (Intel Xeon)"}, {"method": "RPBE", "program": "our DFT code", "caution": "Some of these results are doubtful; see the notes after them.", "values": {"volume": 13.16, "a": 19.312, "b": 11.065, "c": 8.865}, "minus_measured": {"volume": 1.12, "a": 0.501, "b": 0.35, "c": 0.262}, "volume_above_measured_percent": 9.2, "vCPU_hours": 1.0, "longest_run": "Our DFT code, RPBE single point (72 atoms, 16 k-points, spin-polarised): 53 s on 16 vCPUs (Intel Xeon)", "notes_on_the_results": {"notes": ["Its relaxation moved far from the starting structure, so its bonding may differ from the real crystal's."]}}], "GGAs with dispersion forces": [{"method": "BEEF-vdW", "program": "VASP 6.6.1", "values": {"volume": 12.64, "a": 19.11, "b": 10.885, "c": 8.751}, "minus_measured": {"volume": 0.6, "a": 0.299, "b": 0.17, "c": 0.148}, "volume_above_measured_percent": 5.0}, {"method": "optB86b-vdW", "program": "VASP 6.6.1", "values": {"volume": 12.07, "a": 18.878, "b": 10.679, "c": 8.621}, "minus_measured": {"volume": 0.03, "a": 0.067, "b": -0.036, "c": 0.018}, "volume_above_measured_percent": 0.2}, {"method": "optB88-vdW", "program": "VASP 6.6.1", "values": {"volume": 12.14, "a": 18.9, "b": 10.707, "c": 8.636}, "minus_measured": {"volume": 0.1, "a": 0.089, "b": -0.008, "c": 0.033}, "volume_above_measured_percent": 0.8}, {"method": "PBE+D3", "program": "our DFT code", "values": {"volume": 12.22, "a": 18.934, "b": 10.737, "c": 8.658}, "minus_measured": {"volume": 0.18, "a": 0.123, "b": 0.022, "c": 0.055}, "volume_above_measured_percent": 1.5, "vCPU_hours": 1.0, "longest_run": "Our DFT code, PBE+D3 single point with band energies (72 atoms, 16 k-points, bands at 40 k-points): 46 s on 16 vCPUs (AMD EPYC)"}, {"method": "rev-vdW-DF2", "program": "VASP 6.6.1", "values": {"volume": 12.12, "a": 18.895, "b": 10.696, "c": 8.633}, "minus_measured": {"volume": 0.08, "a": 0.084, "b": -0.019, "c": 0.03}, "volume_above_measured_percent": 0.6}, {"method": "revPBE+D3", "program": "our DFT code", "values": {"volume": 12.33, "a": 18.986, "b": 10.771, "c": 8.682}, "minus_measured": {"volume": 0.29, "a": 0.175, "b": 0.056, "c": 0.079}, "volume_above_measured_percent": 2.4, "vCPU_hours": 1.8, "longest_run": "Our DFT code, revPBE+D3 single point with band energies (72 atoms, 16 k-points, bands at 40 k-points): 1.7 min on 16 vCPUs (Intel Xeon)"}, {"method": "rVV10", "program": "VASP 6.6.1", "values": {"volume": 12.26, "a": 18.953, "b": 10.753, "c": 8.666}, "minus_measured": {"volume": 0.22, "a": 0.142, "b": 0.038, "c": 0.063}, "volume_above_measured_percent": 1.9}, {"method": "vdW-DF-cx", "program": "VASP 6.6.1", "values": {"volume": 12.03, "a": 18.877, "b": 10.662, "c": 8.61}, "minus_measured": {"volume": -0.01, "a": 0.066, "b": -0.053, "c": 0.007}, "volume_above_measured_percent": -0.1}, {"method": "vdW-DF2", "program": "VASP 6.6.1", "values": {"volume": 12.77, "a": 19.157, "b": 10.923, "c": 8.787}, "minus_measured": {"volume": 0.73, "a": 0.346, "b": 0.208, "c": 0.184}, "volume_above_measured_percent": 6.0}, {"method": "vdW-DF3-opt2", "program": "VASP 6.6.1", "values": {"volume": 12.03, "a": 18.857, "b": 10.668, "c": 8.613}, "minus_measured": {"volume": -0.01, "a": 0.046, "b": -0.047, "c": 0.01}, "volume_above_measured_percent": -0.1}], "meta-GGAs": [{"method": "LAK", "program": "VASP 6.6.1", "values": {"volume": 12.27, "a": 18.893, "b": 10.782, "c": 8.676}, "minus_measured": {"volume": 0.23, "a": 0.082, "b": 0.067, "c": 0.073}, "volume_above_measured_percent": 1.9}, {"method": "MS2", "program": "VASP 6.6.1", "values": {"volume": 12.12, "a": 18.837, "b": 10.724, "c": 8.64}, "minus_measured": {"volume": 0.08, "a": 0.026, "b": 0.009, "c": 0.037}, "volume_above_measured_percent": 0.6}, {"method": "revTPSS", "program": "VASP 6.6.1", "values": {"volume": 12.3, "a": 18.951, "b": 10.763, "c": 8.683}, "minus_measured": {"volume": 0.26, "a": 0.14, "b": 0.048, "c": 0.08}, "volume_above_measured_percent": 2.1}, {"method": "r²SCAN", "program": "our DFT code", "values": {"volume": 12.14, "a": 18.841, "b": 10.727, "c": 8.648}, "minus_measured": {"volume": 0.1, "a": 0.03, "b": 0.012, "c": 0.045}, "volume_above_measured_percent": 0.8, "vCPU_hours": 1.2, "longest_run": "Our DFT code, r²SCAN single point with band energies (72 atoms, 16 k-points, bands at 40 k-points): 67 s on 16 vCPUs (AMD EPYC)"}, {"method": "r²SCAN", "program": "VASP 6.6.1", "values": {"volume": 12.14, "a": 18.843, "b": 10.728, "c": 8.652}, "minus_measured": {"volume": 0.1, "a": 0.032, "b": 0.013, "c": 0.049}, "volume_above_measured_percent": 0.9}, {"method": "r²SCAN", "program": "ABINIT 10.8.3", "values": {"volume": 12.22, "a": 18.874, "b": 10.758, "c": 8.665}, "minus_measured": {"volume": 0.18, "a": 0.063, "b": 0.043, "c": 0.062}, "volume_above_measured_percent": 1.5}, {"method": "r²SCAN+D3", "program": "our DFT code", "values": {"volume": 11.98, "a": 18.787, "b": 10.673, "c": 8.606}, "minus_measured": {"volume": -0.06, "a": -0.024, "b": -0.042, "c": 0.003}, "volume_above_measured_percent": -0.5, "vCPU_hours": 1.3, "longest_run": "Our DFT code, r²SCAN+D3 single point with band energies (72 atoms, 16 k-points, bands at 40 k-points): 2.2 min on 16 vCPUs (Intel Xeon)"}, {"method": "r²SCAN+D4", "program": "our DFT code", "values": {"volume": 12.0, "a": 18.797, "b": 10.677, "c": 8.611}, "minus_measured": {"volume": -0.04, "a": -0.014, "b": -0.038, "c": 0.008}, "volume_above_measured_percent": -0.3, "vCPU_hours": 1.2, "longest_run": "Our DFT code, r²SCAN+D4 single point (72 atoms, 48 k-points): 85 s on 16 vCPUs (AMD EPYC)"}, {"method": "r²SCAN+rVV10", "program": "our DFT code", "values": {"volume": 11.92, "a": 18.76, "b": 10.65, "c": 8.59}, "minus_measured": {"volume": -0.12, "a": -0.051, "b": -0.065, "c": -0.013}, "volume_above_measured_percent": -1.0, "vCPU_hours": 1.5, "longest_run": "Our DFT code, r²SCAN+rVV10 single point with band energies (72 atoms, 16 k-points, bands at 40 k-points): 1.9 min on 16 vCPUs (AMD EPYC)"}, {"method": "SCAN", "program": "VASP 6.6.1", "values": {"volume": 12.05, "a": 18.791, "b": 10.717, "c": 8.617}, "minus_measured": {"volume": 0.01, "a": -0.02, "b": 0.002, "c": 0.014}, "volume_above_measured_percent": 0.1}], "hybrid functionals": [{"method": "B3LYP", "program": "our DFT code", "values": {"volume": 12.61, "a": 19.036, "b": 10.898, "c": 8.756}, "minus_measured": {"volume": 0.57, "a": 0.225, "b": 0.183, "c": 0.153}, "volume_above_measured_percent": 4.8, "vCPU_hours": 3.4, "longest_run": "Our DFT code, B3LYP relaxation (72 atoms, 6 k-points, 8 steps): 2.3 min on 32 vCPUs (AMD EPYC)"}, {"method": "HSE06", "program": "our DFT code", "values": {"volume": 12.25, "a": 18.883, "b": 10.774, "c": 8.671}, "minus_measured": {"volume": 0.21, "a": 0.072, "b": 0.059, "c": 0.068}, "volume_above_measured_percent": 1.7, "vCPU_hours": 3.8, "longest_run": "Our DFT code, r²SCAN single point with band energies (72 atoms, 16 k-points, bands at 39 k-points): 4.2 min on 16 vCPUs (Intel Xeon)"}, {"method": "HSE06", "program": "VASP 6.6.1", "values": {"volume": 12.23, "a": 18.868, "b": 10.768, "c": 8.672}, "minus_measured": {"volume": 0.19, "a": 0.057, "b": 0.053, "c": 0.069}, "volume_above_measured_percent": 1.6}, {"method": "HSE06+D3", "program": "our DFT code", "values": {"volume": 11.85, "a": 18.736, "b": 10.629, "c": 8.57}, "minus_measured": {"volume": -0.19, "a": -0.075, "b": -0.086, "c": -0.033}, "volume_above_measured_percent": -1.6, "vCPU_hours": 2.8, "longest_run": "Our DFT code, r²SCAN+rVV10 single point (72 atoms, 6 k-points): 98 s on 4 vCPUs (Intel Xeon)"}, {"method": "HSEsol", "program": "our DFT code", "values": {"volume": 11.88, "a": 18.734, "b": 10.64, "c": 8.581}, "minus_measured": {"volume": -0.16, "a": -0.077, "b": -0.075, "c": -0.022}, "volume_above_measured_percent": -1.4, "vCPU_hours": 17, "longest_run": "Our DFT code, HSEsol relaxation (72 atoms, 6 k-points, 9 steps): 27 min on 32 vCPUs (Intel Xeon)"}, {"method": "PBE0", "program": "our DFT code", "values": {"volume": 12.24, "a": 18.885, "b": 10.767, "c": 8.668}, "minus_measured": {"volume": 0.2, "a": 0.074, "b": 0.052, "c": 0.065}, "volume_above_measured_percent": 1.6, "vCPU_hours": 2.7, "longest_run": "Our DFT code, r²SCAN single point (72 atoms, 6 k-points): 1.7 min on 4 vCPUs (Intel Xeon)"}, {"method": "r²SCAN0", "program": "our DFT code", "values": {"volume": 11.98, "a": 18.753, "b": 10.684, "c": 8.611}, "minus_measured": {"volume": -0.06, "a": -0.058, "b": -0.031, "c": 0.008}, "volume_above_measured_percent": -0.5, "vCPU_hours": 4.9, "longest_run": "Our DFT code, r²SCAN0 relaxation (72 atoms, 6 k-points, 6 steps): 5.4 min on 32 vCPUs (Intel Xeon)"}, {"method": "r²SCANh", "program": "our DFT code", "values": {"volume": 12.07, "a": 18.805, "b": 10.71, "c": 8.633}, "minus_measured": {"volume": 0.03, "a": -0.006, "b": -0.005, "c": 0.03}, "volume_above_measured_percent": 0.3, "vCPU_hours": 2.3, "longest_run": "Our DFT code, r²SCANh relaxation (72 atoms, 6 k-points, 6 steps): 68 s on 32 vCPUs (AMD EPYC)"}]}, "without_a_value": [{"methods": ["r²SCAN-L in VASP"], "why": "Our set-up doesn't run it."}, {"methods": ["OFR2 in VASP"], "why": "Our set-up doesn't run it."}]}